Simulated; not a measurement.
{"formula": "Ru", "space_group": "P6_3/mmc", "property": "sound and Debye temperature", "units": {"longitudinal speed of sound": "km/s", "transverse speed of sound": "km/s", "Debye temperature": "K"}, "notes": ["The starting structure is a measured one from the Crystallography Open Database, with 2 atoms in the primitive cell.", "A method without structure_from relaxed the crystal itself. Its time sums all of its runs on this crystal, with any search of magnetic orders. A method with structure_from starts from that ground state, whose runs its time leaves out, and so does one with relaxed_again_from, which then relaxes the crystal by its own method. Runs on elements and free atoms, which many crystals share, are mostly left out too. Machines differ, so like runs' times can differ severalfold. K-points are counted before symmetry."], "notes_on_several_methods": [{"methods": ["B3LYP, from the polycrystal's moduli", "PBE0, from the polycrystal's moduli", "r²SCAN0, from the polycrystal's moduli", "r²SCANh, from the polycrystal's moduli"], "note": "With unscreened exchange a metal's shear constants may be further off."}, {"methods": ["B3LYP, from the polycrystal's moduli", "HSEsol, from the polycrystal's moduli", "PBE0, from the polycrystal's moduli", "r²SCAN0, from the polycrystal's moduli", "r²SCANh, from the polycrystal's moduli"], "note": "Those differ slightly, which adds to the error of any difference between the runs, and can by itself fail a check."}], "caution": "Some of these results are doubtful; see the notes after them.", "measured": [{"quantity": "longitudinal speed of sound", "value": 6.78, "conditions": "with C12 taken from the literature, at room temperature, from elastic constants by picosecond acoustics, on a single crystal", "source": "Balugani, thesis, 2021"}, {"quantity": "transverse speed of sound", "value": 3.93, "conditions": "with C12 taken from the literature, at room temperature, from elastic constants by picosecond acoustics, on a single crystal", "source": "Balugani, thesis, 2021"}, {"quantity": "Debye temperature", "value": 555, "conditions": "in the low-temperature limit", "source": "quoted by KnowledgeDoor's Elements Handbook"}], "calculated": {"the local density approximation": [{"method": "LDA, from the elastic constants", "program": "our DFT code", "structure_from": "LDA", "calculation": "Christoffel's equation for sound", "values": {"longitudinal speed of sound": 7.22, "transverse speed of sound": 4.19, "Debye temperature": 587}, "minus_measured": {"longitudinal speed of sound": 0.44, "transverse speed of sound": 0.26, "Debye temperature": 32}, "vCPU_hours": 0.27, "longest_run": "Our DFT code, LDA relaxation in a fixed cell for the elastic constants (2 atoms, 17,100 k-points, 3 steps): 46 s on 16 vCPUs (AMD EPYC)"}], "GGAs": [{"method": "AM05, from the elastic constants", "program": "VASP 6.6.1", "structure_from": "AM05", "calculation": "Christoffel's equation for sound", "values": {"longitudinal speed of sound": 7.14, "transverse speed of sound": 4.17, "Debye temperature": 582}, "minus_measured": {"longitudinal speed of sound": 0.36, "transverse speed of sound": 0.24, "Debye temperature": 27}}, {"method": "BLYP, from the elastic constants", "program": "our DFT code", "structure_from": "BLYP", "calculation": "Christoffel's equation for sound", "values": {"longitudinal speed of sound": 6.48, "transverse speed of sound": 3.75, "Debye temperature": 509}, "minus_measured": {"longitudinal speed of sound": -0.3, "transverse speed of sound": -0.18, "Debye temperature": -46}, "vCPU_hours": 0.14, "longest_run": "Our DFT code, BLYP relaxation in a fixed cell for the elastic constants (2 atoms, 15,979 k-points, 3 steps): 17 s on 16 vCPUs (AMD EPYC)"}, {"method": "PBE, from the elastic constants", "program": "our DFT code", "structure_from": "PBE", "calculation": "Christoffel's equation for sound", "values": {"longitudinal speed of sound": 6.87, "transverse speed of sound": 4.01, "Debye temperature": 552}, "minus_measured": {"longitudinal speed of sound": 0.09, "transverse speed of sound": 0.08, "Debye temperature": -3}, "vCPU_hours": 0.26, "longest_run": "Our DFT code, PBE relaxation in a fixed cell for the elastic constants (2 atoms, 17,100 k-points, 3 steps): 28 s on 16 vCPUs (Intel Xeon)"}, {"method": "PBEsol, from the elastic constants", "program": "our DFT code", "structure_from": "PBEsol", "calculation": "Christoffel's equation for sound", "values": {"longitudinal speed of sound": 7.11, "transverse speed of sound": 4.14, "Debye temperature": 577}, "minus_measured": {"longitudinal speed of sound": 0.33, "transverse speed of sound": 0.21, "Debye temperature": 22}, "vCPU_hours": 0.12, "longest_run": "Our DFT code, PBEsol relaxation in a fixed cell for the elastic constants (2 atoms, 17,100 k-points, 3 steps): 14 s on 16 vCPUs (AMD EPYC)"}, {"method": "revPBE, from the elastic constants", "program": "our DFT code", "structure_from": "revPBE", "calculation": "Christoffel's equation for sound", "values": {"longitudinal speed of sound": 6.78, "transverse speed of sound": 3.97, "Debye temperature": 544}, "minus_measured": {"longitudinal speed of sound": 0.0, "transverse speed of sound": 0.04, "Debye temperature": -11}, "vCPU_hours": 0.2, "longest_run": "Our DFT code, revPBE relaxation in a fixed cell for the elastic constants (2 atoms, 17,100 k-points, 3 steps): 29 s on 16 vCPUs (Intel Xeon)"}, {"method": "RPBE, from the elastic constants", "program": "our DFT code", "structure_from": "RPBE", "calculation": "Christoffel's equation for sound", "values": {"longitudinal speed of sound": 6.75, "transverse speed of sound": 3.95, "Debye temperature": 541}, "minus_measured": {"longitudinal speed of sound": -0.03, "transverse speed of sound": 0.02, "Debye temperature": -14}, "vCPU_hours": 0.21, "longest_run": "Our DFT code, RPBE relaxation in a fixed cell for the elastic constants (2 atoms, 17,100 k-points, 3 steps): 24 s on 16 vCPUs (AMD EPYC)"}], "GGAs with dispersion forces": [{"method": "BEEF-vdW, from the elastic constants", "program": "VASP 6.6.1", "structure_from": "BEEF-vdW", "calculation": "Christoffel's equation for sound", "values": {"longitudinal speed of sound": 6.73, "transverse speed of sound": 3.95, "Debye temperature": 542}, "minus_measured": {"longitudinal speed of sound": -0.05, "transverse speed of sound": 0.02, "Debye temperature": -13}}, {"method": "optB86b-vdW, from the elastic constants", "program": "VASP 6.6.1", "structure_from": "optB86b-vdW", "calculation": "Christoffel's equation for sound", "values": {"longitudinal speed of sound": 6.99, "transverse speed of sound": 4.07, "Debye temperature": 563}, "minus_measured": {"longitudinal speed of sound": 0.21, "transverse speed of sound": 0.14, "Debye temperature": 8}}, {"method": "optB88-vdW, from the elastic constants", "program": "VASP 6.6.1", "structure_from": "optB88-vdW", "calculation": "Christoffel's equation for sound", "values": {"longitudinal speed of sound": 6.83, "transverse speed of sound": 3.97, "Debye temperature": 546}, "minus_measured": {"longitudinal speed of sound": 0.05, "transverse speed of sound": 0.04, "Debye temperature": -9}}, {"method": "PBE+D3, from the elastic constants", "program": "our DFT code", "structure_from": "PBE+D3", "calculation": "Christoffel's equation for sound", "values": {"longitudinal speed of sound": 7.04, "transverse speed of sound": 4.12, "Debye temperature": 571}, "minus_measured": {"longitudinal speed of sound": 0.26, "transverse speed of sound": 0.19, "Debye temperature": 16}, "vCPU_hours": 0.15, "longest_run": "Our DFT code, PBE+D3 relaxation in a fixed cell for the elastic constants (2 atoms, 17,100 k-points, 3 steps): 18 s on 16 vCPUs (AMD EPYC)"}, {"method": "rev-vdW-DF2, from the elastic constants", "program": "VASP 6.6.1", "structure_from": "rev-vdW-DF2", "calculation": "Christoffel's equation for sound", "values": {"longitudinal speed of sound": 6.96, "transverse speed of sound": 4.06, "Debye temperature": 561}, "minus_measured": {"longitudinal speed of sound": 0.18, "transverse speed of sound": 0.13, "Debye temperature": 6}}, {"method": "revPBE+D3, from the elastic constants", "program": "our DFT code", "structure_from": "revPBE+D3", "calculation": "Christoffel's equation for sound", "values": {"longitudinal speed of sound": 7.11, "transverse speed of sound": 4.18, "Debye temperature": 582}, "minus_measured": {"longitudinal speed of sound": 0.33, "transverse speed of sound": 0.25, "Debye temperature": 27}, "vCPU_hours": 0.31, "longest_run": "Our DFT code, revPBE+D3 relaxation in a fixed cell for the elastic constants (2 atoms, 17,100 k-points, 3 steps): 38 s on 16 vCPUs (AMD EPYC)"}, {"method": "rVV10, from the elastic constants", "program": "VASP 6.6.1", "structure_from": "rVV10", "calculation": "Christoffel's equation for sound", "values": {"longitudinal speed of sound": 6.77, "transverse speed of sound": 3.96, "Debye temperature": 540}, "minus_measured": {"longitudinal speed of sound": -0.01, "transverse speed of sound": 0.03, "Debye temperature": -15}}, {"method": "vdW-DF-cx, from the elastic constants", "program": "VASP 6.6.1", "structure_from": "vdW-DF-cx", "calculation": "Christoffel's equation for sound", "values": {"longitudinal speed of sound": 7.08, "transverse speed of sound": 4.12, "Debye temperature": 573}, "minus_measured": {"longitudinal speed of sound": 0.3, "transverse speed of sound": 0.19, "Debye temperature": 18}}, {"method": "vdW-DF2, from the elastic constants", "program": "VASP 6.6.1", "structure_from": "vdW-DF2", "calculation": "Christoffel's equation for sound", "values": {"longitudinal speed of sound": 6.34, "transverse speed of sound": 3.69, "Debye temperature": 496}, "minus_measured": {"longitudinal speed of sound": -0.44, "transverse speed of sound": -0.24, "Debye temperature": -59}}, {"method": "vdW-DF3-opt2, from the elastic constants", "program": "VASP 6.6.1", "structure_from": "vdW-DF3-opt2", "calculation": "Christoffel's equation for sound", "values": {"longitudinal speed of sound": 6.98, "transverse speed of sound": 4.07, "Debye temperature": 563}, "minus_measured": {"longitudinal speed of sound": 0.2, "transverse speed of sound": 0.14, "Debye temperature": 8}}], "meta-GGAs": [{"method": "LAK, from the elastic constants", "program": "VASP 6.6.1", "structure_from": "LAK", "calculation": "Christoffel's equation for sound", "values": {"longitudinal speed of sound": 6.7, "transverse speed of sound": 3.91, "Debye temperature": 535}, "minus_measured": {"longitudinal speed of sound": -0.08, "transverse speed of sound": -0.02, "Debye temperature": -20}}, {"method": "MS2, from the elastic constants", "program": "VASP 6.6.1", "structure_from": "MS2", "calculation": "Christoffel's equation for sound", "values": {"longitudinal speed of sound": 7.15, "transverse speed of sound": 4.17, "Debye temperature": 580}, "minus_measured": {"longitudinal speed of sound": 0.37, "transverse speed of sound": 0.24, "Debye temperature": 25}}, {"method": "OFR2, from the elastic constants", "program": "VASP 6.6.1", "structure_from": "OFR2", "calculation": "Christoffel's equation for sound", "values": {"longitudinal speed of sound": 7.05, "transverse speed of sound": 4.09, "Debye temperature": 569}, "minus_measured": {"longitudinal speed of sound": 0.27, "transverse speed of sound": 0.16, "Debye temperature": 14}}, {"method": "revTPSS, from the elastic constants", "program": "VASP 6.6.1", "structure_from": "revTPSS", "calculation": "Christoffel's equation for sound", "values": {"longitudinal speed of sound": 7.16, "transverse speed of sound": 4.18, "Debye temperature": 582}, "minus_measured": {"longitudinal speed of sound": 0.38, "transverse speed of sound": 0.25, "Debye temperature": 27}}, {"method": "r²SCAN+D3, from the elastic constants", "program": "our DFT code", "structure_from": "r²SCAN+D3", "calculation": "Christoffel's equation for sound", "values": {"longitudinal speed of sound": 7.13, "transverse speed of sound": 4.15, "Debye temperature": 577}, "minus_measured": {"longitudinal speed of sound": 0.35, "transverse speed of sound": 0.22, "Debye temperature": 22}, "vCPU_hours": 0.36, "longest_run": "Our DFT code, r²SCAN+D3 relaxation in a fixed cell for the elastic constants (2 atoms, 17,100 k-points, 3 steps): 46 s on 16 vCPUs (Intel Xeon)"}, {"method": "r²SCAN+D4, from the elastic constants", "program": "our DFT code", "structure_from": "r²SCAN+D4", "calculation": "Christoffel's equation for sound", "values": {"longitudinal speed of sound": 7.1, "transverse speed of sound": 4.12, "Debye temperature": 573}, "minus_measured": {"longitudinal speed of sound": 0.32, "transverse speed of sound": 0.19, "Debye temperature": 18}, "vCPU_hours": 0.4, "longest_run": "Our DFT code, r²SCAN+D4 relaxation in a fixed cell for the elastic constants (2 atoms, 17,100 k-points, 3 steps): 44 s on 16 vCPUs (Intel Xeon)"}, {"method": "r²SCAN+rVV10, from the elastic constants", "program": "our DFT code", "structure_from": "r²SCAN+rVV10", "calculation": "Christoffel's equation for sound", "values": {"longitudinal speed of sound": 7.13, "transverse speed of sound": 4.14, "Debye temperature": 576}, "minus_measured": {"longitudinal speed of sound": 0.35, "transverse speed of sound": 0.21, "Debye temperature": 21}, "vCPU_hours": 0.37, "longest_run": "Our DFT code, r²SCAN+rVV10 relaxation in a fixed cell for the elastic constants (2 atoms, 17,100 k-points, 3 steps): 48 s on 16 vCPUs (Intel Xeon)"}, {"method": "r²SCAN, from the elastic constants", "program": "our DFT code", "structure_from": "r²SCAN", "calculation": "Christoffel's equation for sound", "values": {"longitudinal speed of sound": 7.05, "transverse speed of sound": 4.1, "Debye temperature": 568}, "minus_measured": {"longitudinal speed of sound": 0.27, "transverse speed of sound": 0.17, "Debye temperature": 13}, "vCPU_hours": 0.29, "longest_run": "Our DFT code, r²SCAN relaxation in a fixed cell for the elastic constants (2 atoms, 17,100 k-points, 3 steps): 35 s on 16 vCPUs (AMD EPYC)"}, {"method": "r²SCAN, from the elastic constants", "program": "VASP 6.6.1", "structure_from": "r²SCAN", "calculation": "Christoffel's equation for sound", "values": {"longitudinal speed of sound": 7.05, "transverse speed of sound": 4.1, "Debye temperature": 568}, "minus_measured": {"longitudinal speed of sound": 0.27, "transverse speed of sound": 0.17, "Debye temperature": 13}}, {"method": "SCAN, from the elastic constants", "program": "VASP 6.6.1", "structure_from": "SCAN", "calculation": "Christoffel's equation for sound", "values": {"longitudinal speed of sound": 7.17, "transverse speed of sound": 4.16, "Debye temperature": 579}, "minus_measured": {"longitudinal speed of sound": 0.39, "transverse speed of sound": 0.23, "Debye temperature": 24}}], "hybrid functionals": [{"method": "B3LYP, from the polycrystal's moduli", "program": "our DFT code", "structure_from": "B3LYP", "calculation": "small strains in a hybrid", "notes": ["Our DFT code strained the relaxed crystal in B3LYP. Its stresses are corrected for a coarse k-mesh by runs of r²SCAN."], "caution": "Some of these results are doubtful; see the notes after them.", "values": {"Debye temperature": 559}, "minus_measured": {"Debye temperature": 4}, "vCPU_hours": 5.3, "longest_run": "Our DFT code, B3LYP relaxation in a fixed cell for the elastic constants (2 atoms, 1,764 k-points, 3 steps): 5.5 min on 16 vCPUs (AMD EPYC)", "notes_on_the_results": {"notes": ["With 2,560 k-points on the coarse mesh in place of 1,764, the bulk and shear moduli are 320 and 197 GPa, and single strains' stiffnesses move by up to 5%."]}}, {"method": "HSE06+D3, from the polycrystal's moduli", "program": "our DFT code", "structure_from": "HSE06+D3", "calculation": "small strains in HSE06", "notes": ["Our DFT code strained the relaxed crystal in HSE06+D3. Its stresses are corrected for a coarse k-mesh by runs of r²SCAN+rVV10."], "caution": "Some of these results are doubtful; see the notes after them.", "values": {"Debye temperature": 623}, "minus_measured": {"Debye temperature": 68}, "vCPU_hours": 5.3, "longest_run": "Our DFT code, HSE06+D3 relaxation in a fixed cell for the elastic constants (2 atoms, 2,250 k-points, 3 steps): 5.0 min on 16 vCPUs (AMD EPYC)", "notes_on_the_results": {"notes": ["With 3,179 k-points on the coarse mesh in place of 2,250, the bulk and shear moduli are 398 and 256 GPa, and single strains' stiffnesses move by up to 1%."]}}, {"method": "HSE06, from the polycrystal's moduli", "program": "our DFT code", "structure_from": "HSE06", "calculation": "small strains in HSE06", "notes": ["Our DFT code strained the relaxed crystal in HSE06. Its stresses are corrected for a coarse k-mesh by runs of r²SCAN."], "caution": "Some of these results are doubtful; see the notes after them.", "values": {"Debye temperature": 599}, "minus_measured": {"Debye temperature": 44}, "vCPU_hours": 5.5, "longest_run": "Our DFT code, HSE06 relaxation in a fixed cell for the elastic constants (2 atoms, 2,025 k-points, 3 steps): 5.3 min on 16 vCPUs (Intel Xeon)", "notes_on_the_results": {"notes": ["With 2,560 k-points on the coarse mesh in place of 2,025, the bulk and shear moduli are 368 and 232 GPa, and single strains' stiffnesses move by up to 2%."]}}, {"method": "HSEsol, from the polycrystal's moduli", "program": "our DFT code", "structure_from": "HSEsol", "calculation": "small strains in a hybrid", "notes": ["Our DFT code strained the relaxed crystal in HSEsol. Its stresses are corrected for a coarse k-mesh by runs of r²SCAN."], "caution": "Some of these results are doubtful; see the notes after them.", "values": {"Debye temperature": 613}, "minus_measured": {"Debye temperature": 58}, "vCPU_hours": 7.2, "longest_run": "Our DFT code, HSEsol relaxation in a fixed cell for the elastic constants (2 atoms, 2,250 k-points, 3 steps): 5.8 min on 16 vCPUs (Intel Xeon)", "notes_on_the_results": {"notes": ["With 3,179 k-points on the coarse mesh in place of 2,250, the bulk and shear moduli are 391 and 247 GPa, and single strains' stiffnesses move by up to 1%."]}}, {"method": "PBE0, from the polycrystal's moduli", "program": "our DFT code", "structure_from": "PBE0", "calculation": "small strains in a hybrid", "notes": ["Our DFT code strained the relaxed crystal in PBE0. Its stresses are corrected for a coarse k-mesh by runs of r²SCAN."], "caution": "Some of these results are doubtful; see the notes after them.", "values": {"Debye temperature": 607}, "minus_measured": {"Debye temperature": 52}, "vCPU_hours": 5.1, "longest_run": "Our DFT code, PBE0 single point for the elastic constants (2 atoms, 2,560 k-points): 4.2 min on 16 vCPUs (Intel Xeon)", "notes_on_the_results": {"notes": ["With 2,560 k-points on the coarse mesh in place of 2,025, the bulk and shear moduli are 371 and 236 GPa, and single strains' stiffnesses move by up to 7%."]}}, {"method": "r²SCAN0, from the polycrystal's moduli", "program": "our DFT code", "structure_from": "r²SCAN0", "calculation": "small strains in a hybrid", "notes": ["Our DFT code strained the relaxed crystal in r²SCAN0. Its stresses are corrected for a coarse k-mesh by runs of r²SCAN."], "caution": "Some of these results are doubtful; see the notes after them.", "values": {"Debye temperature": 613}, "minus_measured": {"Debye temperature": 58}, "vCPU_hours": 6.2, "longest_run": "Our DFT code, r²SCAN0 relaxation in a fixed cell for the elastic constants (2 atoms, 2,250 k-points, 3 steps): 4.5 min on 16 vCPUs (AMD EPYC)", "notes_on_the_results": {"notes": ["With 3,179 k-points on the coarse mesh in place of 2,250, the bulk and shear moduli are 388 and 247 GPa, and single strains' stiffnesses move by up to 3%."]}}, {"method": "r²SCANh, from the polycrystal's moduli", "program": "our DFT code", "structure_from": "r²SCANh", "calculation": "small strains in a hybrid", "notes": ["Our DFT code strained the relaxed crystal in r²SCANh. Its stresses are corrected for a coarse k-mesh by runs of r²SCAN."], "caution": "Some of these results are doubtful; see the notes after them.", "values": {"Debye temperature": 590}, "minus_measured": {"Debye temperature": 35}, "vCPU_hours": 6.1, "longest_run": "Our DFT code, r²SCANh relaxation in a fixed cell for the elastic constants (2 atoms, 2,025 k-points, 3 steps): 6.1 min on 16 vCPUs (Intel Xeon)", "notes_on_the_results": {"notes": ["With 2,560 k-points on the coarse mesh in place of 2,025, the bulk and shear moduli are 360 and 224 GPa, and single strains' stiffnesses move by up to 3%."]}}]}, "notes_on_the_results": {"notes_on_several_methods": [{"methods": ["B3LYP, from the polycrystal's moduli", "HSE06+D3, from the polycrystal's moduli", "HSE06, from the polycrystal's moduli", "HSEsol, from the polycrystal's moduli", "PBE0, from the polycrystal's moduli", "r²SCAN0, from the polycrystal's moduli", "r²SCANh, from the polycrystal's moduli"], "note": "r²SCAN has next to no gap there, so that correction is rough."}]}}